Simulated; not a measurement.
{"formula": "YPt3", "space_group": "Pm-3m", "property": "formation and cohesive energy", "units": {"formation energy": "eV per atom", "cohesive energy": "eV per atom"}, "notes": ["A measured enthalpy of formation is usually for about 298 K, and from the elements in their standard states. It includes zero-point motion and the heat that the compound and its elements take up from 0 K, which a calculated formation energy leaves out.", "The measured volume is a single paper's, mostly at room temperature, and other papers' can differ from it by 1 or 2%.", "The starting structure is a measured one from the Crystallography Open Database, with 4 atoms in the primitive cell.", "A method without structure_from relaxed the crystal itself. Its time sums all of its runs on this crystal, with any search of magnetic orders. A method with structure_from starts from that ground state, whose runs its time leaves out, and so does one with relaxed_again_from, which then relaxes the crystal by its own method. Runs on elements and free atoms, which many crystals share, are mostly left out too. Machines differ, so like runs' times can differ severalfold. K-points are counted before symmetry."], "notes_on_several_methods": [{"methods": ["r²SCAN", "r²SCAN, corrected for spin–orbit coupling"], "note": "Its formation energy is from hcp Y (space group P6_3/mmc, ferromagnetic in r²SCAN, unlike the real metal; the moments lower it by about 40 meV per atom) and fcc Pt (space group Fm-3m)."}], "measured": [{"quantity": "enthalpy of formation", "value": -0.901, "conditions": "give or take 0.021, by direct synthesis calorimetry, taken here to be of the form with space group Pm-3m", "source": "Selhaoui and Kleppa, Journal de Chimie Physique, 1993"}, {"quantity": "cohesive energy", "value": 6.39, "conditions": "as an enthalpy, which we made from the first enthalpy of formation above and the elements' measured enthalpies of atomisation at 298 K", "source": "for the elements, Li, A Compendium of Geochemistry, 2000, Table I-2, mostly from the NBS tables of 1982", "remark": "Vibrations, and the free atoms' spin–orbit coupling, usually put such a value below the cohesive energy that is calculated without them, most of all with light or with heavy elements."}], "calculated": {"learned potentials": [{"method": "MACE-MPA-0 (a learned potential that was trained on PBE), at its own relaxed structure and not DFT's", "program": "UPET 0.3.1; MACE 0.3.16; ASE 3.30", "values": {"formation energy": -0.993}, "minus_measured": {"formation energy": -0.092}, "vCPU_hours": 0.35, "longest_run": "The learned potentials MACE-MPA-0, PET-MAD, PET-OMat and PET-OMATPES, relaxation in each (36 atoms): 43 s on 4 vCPUs (AMD EPYC)", "time_is_shared_with": ["PET-MAD", "PET-OMATPES", "PET-OMat"]}, {"method": "PET-MAD (a learned potential that was trained on r²SCAN), at its own relaxed structure and not DFT's", "program": "UPET 0.3.1; MACE 0.3.16; ASE 3.30", "values": {"formation energy": -1.072}, "minus_measured": {"formation energy": -0.171}, "vCPU_hours": 0.35, "longest_run": "The learned potentials MACE-MPA-0, PET-MAD, PET-OMat and PET-OMATPES, relaxation in each (36 atoms): 43 s on 4 vCPUs (AMD EPYC)", "time_is_shared_with": ["PET-OMATPES", "PET-OMat", "MACE-MPA-0"]}, {"method": "PET-OMat (a learned potential that was trained on PBE), at its own relaxed structure and not DFT's", "program": "UPET 0.3.1; MACE 0.3.16; ASE 3.30", "values": {"formation energy": -1.007}, "minus_measured": {"formation energy": -0.106}, "vCPU_hours": 0.35, "longest_run": "The learned potentials MACE-MPA-0, PET-MAD, PET-OMat and PET-OMATPES, relaxation in each (36 atoms): 43 s on 4 vCPUs (AMD EPYC)", "time_is_shared_with": ["PET-MAD", "PET-OMATPES", "MACE-MPA-0"]}, {"method": "PET-OMATPES (a learned potential that was trained on r²SCAN), at its own relaxed structure and not DFT's", "program": "UPET 0.3.1; MACE 0.3.16; ASE 3.30", "values": {"formation energy": -1.072}, "minus_measured": {"formation energy": -0.171}, "vCPU_hours": 0.35, "longest_run": "The learned potentials MACE-MPA-0, PET-MAD, PET-OMat and PET-OMATPES, relaxation in each (36 atoms): 43 s on 4 vCPUs (AMD EPYC)", "time_is_shared_with": ["PET-MAD", "PET-OMat", "MACE-MPA-0"]}], "the local density approximation": [{"method": "LDA", "program": "our DFT code", "notes": ["Its PAW files were made for PBE, and in tests two programs' LDA formation energies typically differed by 0.01 eV per atom, and by 0.02 in oxides."], "values": {"formation energy": -1.024}, "minus_measured": {"formation energy": -0.123}, "volume_above_measured_percent": -2.7, "vCPU_hours": 0.057, "longest_run": "Our DFT code, LDA relaxation (4 atoms, 3,456 k-points, 5 steps): 15 s on 4 vCPUs (AMD EPYC)"}], "GGAs": [{"method": "BLYP", "program": "our DFT code", "values": {"formation energy": -1.08}, "minus_measured": {"formation energy": -0.179}, "volume_above_measured_percent": 10.5, "vCPU_hours": 0.12, "longest_run": "Our DFT code, BLYP single point (8 atoms, 216 k-points, spin-polarised, light settings): 14 s on 4 vCPUs (AMD EPYC)"}, {"method": "PBE", "program": "VASP 6.6.1", "values": {"formation energy": -0.991}, "minus_measured": {"formation energy": -0.09}, "volume_above_measured_percent": 4.0}, {"method": "PBE", "program": "our DFT code", "values": {"formation energy": -0.989}, "minus_measured": {"formation energy": -0.088}, "volume_above_measured_percent": 4.0, "vCPU_hours": 0.048, "longest_run": "Our DFT code, PBE relaxation (4 atoms, 3,456 k-points, 4 steps): 14 s on 4 vCPUs (AMD EPYC)"}, {"method": "PBEsol", "program": "our DFT code", "values": {"formation energy": -0.991}, "minus_measured": {"formation energy": -0.09}, "volume_above_measured_percent": -0.5, "vCPU_hours": 0.058, "longest_run": "Our DFT code, PBEsol relaxation (4 atoms, 3,456 k-points, 4 steps): 18 s on 4 vCPUs (AMD EPYC)"}, {"method": "PBEsol", "program": "VASP 6.6.1", "values": {"formation energy": -0.995}, "minus_measured": {"formation energy": -0.094}, "volume_above_measured_percent": -0.5}, {"method": "revPBE", "program": "our DFT code", "values": {"formation energy": -0.977}, "minus_measured": {"formation energy": -0.076}, "volume_above_measured_percent": 5.6, "vCPU_hours": 0.059, "longest_run": "Our DFT code, revPBE relaxation (4 atoms, 3,456 k-points, 5 steps): 17 s on 4 vCPUs (AMD EPYC)"}, {"method": "RPBE", "program": "our DFT code", "values": {"formation energy": -0.973}, "minus_measured": {"formation energy": -0.072}, "volume_above_measured_percent": 6.3, "vCPU_hours": 0.057, "longest_run": "Our DFT code, RPBE relaxation (4 atoms, 3,456 k-points, 5 steps): 16 s on 4 vCPUs (AMD EPYC)"}], "GGAs with dispersion forces": [{"method": "BEEF-vdW", "program": "VASP 6.6.1", "notes": ["Its formation energy is from hcp Y (space group P6_3/mmc) and fcc Pt (space group Fm-3m, ferromagnetic in BEEF-vdW, unlike the real metal)."], "values": {"formation energy": -1.008}, "minus_measured": {"formation energy": -0.107}, "volume_above_measured_percent": 6.3}, {"method": "optB86b-vdW", "program": "VASP 6.6.1", "values": {"formation energy": -1.027}, "minus_measured": {"formation energy": -0.126}, "volume_above_measured_percent": 1.9}, {"method": "PBE+D3", "program": "our DFT code", "values": {"formation energy": -1.004}, "minus_measured": {"formation energy": -0.103}, "volume_above_measured_percent": 0.3, "vCPU_hours": 0.05, "longest_run": "Our DFT code, PBE+D3 relaxation (4 atoms, 3,456 k-points, 4 steps): 14 s on 4 vCPUs (AMD EPYC)"}, {"method": "rev-vdW-DF2", "program": "VASP 6.6.1", "values": {"formation energy": -1.027}, "minus_measured": {"formation energy": -0.126}, "volume_above_measured_percent": 2.2}, {"method": "revPBE+D3", "program": "our DFT code", "values": {"formation energy": -0.996}, "minus_measured": {"formation energy": -0.095}, "volume_above_measured_percent": -1.4, "vCPU_hours": 0.051, "longest_run": "Our DFT code, revPBE+D3 relaxation (4 atoms, 3,456 k-points, 4 steps): 17 s on 4 vCPUs (AMD EPYC)"}, {"method": "rVV10", "program": "VASP 6.6.1", "values": {"formation energy": -1.005}, "minus_measured": {"formation energy": -0.104}, "volume_above_measured_percent": 7.5}, {"method": "vdW-DF-cx", "program": "VASP 6.6.1", "values": {"formation energy": -1.018}, "minus_measured": {"formation energy": -0.117}, "volume_above_measured_percent": 0.3}, {"method": "vdW-DF2", "program": "VASP 6.6.1", "values": {"formation energy": -1.089}, "minus_measured": {"formation energy": -0.188}, "volume_above_measured_percent": 15.0}, {"method": "vdW-DF3-opt2", "program": "VASP 6.6.1", "values": {"formation energy": -1.03}, "minus_measured": {"formation energy": -0.129}, "volume_above_measured_percent": 1.8}, {"method": "BEEF-vdW, with its ensemble's spread", "program": "VASP 6.6.1", "relaxed_again_from": "r²SCAN", "uncertainty_of_the_calculation": {"formation energy": 0.11}, "values": {"formation energy": -1.008}, "minus_measured": {"formation energy": -0.107}}], "meta-GGAs": [{"method": "LAK", "program": "VASP 6.6.1", "notes": ["Its formation energy is from hcp Y (space group P6_3/mmc, ferromagnetic in LAK, unlike the real metal) and fcc Pt (space group Fm-3m, ferromagnetic in LAK, unlike the real metal)."], "values": {"formation energy": -1.01}, "minus_measured": {"formation energy": -0.109}, "volume_above_measured_percent": 7.3}, {"method": "MS2", "program": "VASP 6.6.1", "notes": ["Its formation energy is from hcp Y (space group P6_3/mmc, ferromagnetic in MS2, unlike the real metal) and fcc Pt (space group Fm-3m)."], "values": {"formation energy": -0.958}, "minus_measured": {"formation energy": -0.057}, "volume_above_measured_percent": -0.3}, {"method": "revTPSS", "program": "VASP 6.6.1", "notes": ["In our tests this functional took one or more elements, which it isn't run on, to energies that seem too low by over 0.1 eV per atom. A compound could do the same."], "values": {"formation energy": -0.955}, "minus_measured": {"formation energy": -0.054}, "volume_above_measured_percent": -0.1}, {"method": "r²SCAN", "program": "our DFT code", "values": {"formation energy": -1.057, "cohesive energy": 6.35}, "minus_measured": {"formation energy": -0.156, "cohesive energy": -0.04}, "volume_above_measured_percent": 2.0, "vCPU_hours": 0.058, "longest_run": "Our DFT code, r²SCAN relaxation (4 atoms, 3,456 k-points, 4 steps): 10 s on 4 vCPUs (Intel Xeon 6975P-C)"}, {"method": "r²SCAN", "program": "VASP 6.6.1", "values": {"formation energy": -1.058, "cohesive energy": 6.33}, "minus_measured": {"formation energy": -0.157, "cohesive energy": -0.06}, "volume_above_measured_percent": 2.1}, {"method": "r²SCAN", "program": "ABINIT 10.8.3", "values": {"formation energy": -1.07}, "minus_measured": {"formation energy": -0.169}, "volume_above_measured_percent": 2.3}, {"method": "r²SCAN+D3", "program": "our DFT code", "notes": ["Its formation energy is from hcp Y (space group P6_3/mmc, ferromagnetic in r²SCAN+D3, unlike the real metal; the moments lower it by about 40 meV per atom) and fcc Pt (space group Fm-3m)."], "values": {"formation energy": -1.066}, "minus_measured": {"formation energy": -0.165}, "volume_above_measured_percent": 0.4, "vCPU_hours": 0.062, "longest_run": "Our DFT code, r²SCAN+D3 relaxation (4 atoms, 3,456 k-points, 5 steps): 18 s on 4 vCPUs (AMD EPYC)"}, {"method": "r²SCAN+D4", "program": "our DFT code", "notes": ["Its formation energy is from hcp Y (space group P6_3/mmc, ferromagnetic in r²SCAN+D4, unlike the real metal; the moments lower it by about 40 meV per atom) and fcc Pt (space group Fm-3m)."], "values": {"formation energy": -1.058}, "minus_measured": {"formation energy": -0.157}, "volume_above_measured_percent": 1.1, "vCPU_hours": 0.058, "longest_run": "Our DFT code, r²SCAN+D4 relaxation (4 atoms, 3,456 k-points, 5 steps): 21 s on 4 vCPUs (AMD EPYC)"}, {"method": "r²SCAN+rVV10", "program": "our DFT code", "notes": ["Its formation energy is from hcp Y (space group P6_3/mmc, ferromagnetic in r²SCAN+rVV10, unlike the real metal; the moments lower it by about 40 meV per atom) and fcc Pt (space group Fm-3m)."], "values": {"formation energy": -1.051, "cohesive energy": 6.73}, "minus_measured": {"formation energy": -0.15, "cohesive energy": 0.34}, "volume_above_measured_percent": 0.7, "vCPU_hours": 0.082, "longest_run": "Our DFT code, r²SCAN+rVV10 single point with band energies (4 atoms, 686 k-points, bands at 140 k-points): 9 s on 4 vCPUs (AMD EPYC)"}, {"method": "SCAN", "program": "VASP 6.6.1", "notes": ["Its formation energy is from hcp Y (space group P6_3/mmc, ferromagnetic in SCAN, unlike the real metal) and fcc Pt (space group Fm-3m, ferromagnetic in SCAN, unlike the real metal)."], "values": {"formation energy": -1.123}, "minus_measured": {"formation energy": -0.222}, "volume_above_measured_percent": -0.4}, {"method": "r²SCAN+rVV10, corrected for spin–orbit coupling", "program": "our DFT code", "structure_from": "r²SCAN+rVV10", "spin_orbit_shift_from": {"formation energy": "r²SCAN+rVV10+SOC in our DFT code", "cohesive energy": "r²SCAN+rVV10+SOC in our DFT code"}, "notes": ["Its formation energy is from hcp Y (space group P6_3/mmc, ferromagnetic in r²SCAN+rVV10, unlike the real metal; the moments lower it by about 40 meV per atom) and fcc Pt (space group Fm-3m)."], "values": {"formation energy": -1.004, "cohesive energy": 6.27}, "minus_measured": {"formation energy": -0.103, "cohesive energy": -0.12}, "vCPU_hours": 0.04, "longest_run": "Our DFT code, r²SCAN+rVV10+SOC single point with density of states (4 atoms, 2,048 k-points): 9 s on 16 vCPUs (AMD EPYC)"}, {"method": "r²SCAN, corrected for spin–orbit coupling", "program": "our DFT code", "structure_from": "r²SCAN", "spin_orbit_shift_from": {"formation energy": "r²SCAN+SOC in our DFT code", "cohesive energy": "r²SCAN+SOC in our DFT code"}, "values": {"formation energy": -1.01, "cohesive energy": 5.89}, "minus_measured": {"formation energy": -0.109, "cohesive energy": -0.5}, "vCPU_hours": 0.027, "longest_run": "Our DFT code, r²SCAN+SOC single point with density of states (4 atoms, 2,048 k-points): 24 s on 4 vCPUs (Intel Xeon Platinum 8488C)"}], "hybrid functionals": [{"method": "B3LYP", "program": "our DFT code", "values": {"formation energy": -1.204}, "minus_measured": {"formation energy": -0.303}, "volume_above_measured_percent": 7.1, "vCPU_hours": 1.7, "longest_run": "Our DFT code, B3LYP relaxation (4 atoms, 500 k-points, 6 steps): 4.0 min on 16 vCPUs (Intel Xeon)", "notes_on_the_results": {"notes": ["Its formation energy is from hcp Y (space group P6_3/mmc, antiferromagnetic in the lowest state that our search found in B3LYP, unlike the real metal) and fcc Pt (space group Fm-3m, ferromagnetic in the lowest state that our search found in B3LYP, unlike the real metal)."]}}, {"method": "HSE06", "program": "our DFT code", "notes": ["Its formation energy is from hcp Y (space group P6_3/mmc, ferromagnetic in the lowest state that our search found in HSE06, unlike the real metal; the moments lower it by about 50 meV per atom) and fcc Pt (space group Fm-3m, ferromagnetic in the lowest state that our search found in HSE06, unlike the real metal; the moments lower it by about 40 meV per atom)."], "values": {"formation energy": -1.107}, "minus_measured": {"formation energy": -0.206}, "volume_above_measured_percent": 1.3, "vCPU_hours": 1.9, "longest_run": "Our DFT code, HSE06 relaxation (4 atoms, 500 k-points, 4 steps): 3.4 min on 16 vCPUs (Intel Xeon)"}, {"method": "HSE06", "program": "VASP 6.6.1", "notes": ["Its formation energy is from hcp Y (space group P6_3/mmc, ferromagnetic in the lowest state that our search found in HSE06, unlike the real metal; the moments lower it by about 50 meV per atom) and fcc Pt (space group Fm-3m, ferromagnetic in the lowest state that our search found in HSE06, unlike the real metal; the moments lower it by about 40 meV per atom)."], "values": {"formation energy": -1.136}, "minus_measured": {"formation energy": -0.235}, "volume_above_measured_percent": 1.3}, {"method": "HSE06+D3", "program": "our DFT code", "values": {"formation energy": -1.161}, "minus_measured": {"formation energy": -0.26}, "volume_above_measured_percent": -3.5, "vCPU_hours": 1.6, "longest_run": "Our DFT code, HSE06+D3 relaxation (4 atoms, 500 k-points, 6 steps): 2.9 min on 16 vCPUs (Intel Xeon)", "notes_on_the_results": {"notes": ["Its formation energy is from hcp Y (space group P6_3/mmc, antiferromagnetic in the lowest state that our search found in HSE06+D3, unlike the real metal) and fcc Pt (space group Fm-3m, ferromagnetic in the lowest state that our search found in HSE06+D3, unlike the real metal; the moments lower it by about 40 meV per atom)."]}}, {"method": "HSEsol", "program": "our DFT code", "values": {"formation energy": -1.125}, "minus_measured": {"formation energy": -0.224}, "volume_above_measured_percent": -1.5, "vCPU_hours": 1.1, "longest_run": "Our DFT code, HSEsol relaxation (4 atoms, 500 k-points, 5 steps): 1.7 min on 16 vCPUs (AMD EPYC)", "notes_on_the_results": {"notes": ["Its formation energy is from hcp Y (space group P6_3/mmc, ferromagnetic in the lowest state that our search found in HSEsol, unlike the real metal) and fcc Pt (space group Fm-3m, ferromagnetic in the lowest state that our search found in HSEsol, unlike the real metal)."]}}, {"method": "PBE0", "program": "our DFT code", "values": {"formation energy": -1.12}, "minus_measured": {"formation energy": -0.219}, "volume_above_measured_percent": 1.4, "vCPU_hours": 2.0, "longest_run": "Our DFT code, PBE0 relaxation (4 atoms, 500 k-points, 5 steps): 3.5 min on 16 vCPUs (AMD EPYC)", "notes_on_the_results": {"notes": ["Its formation energy is from hcp Y (space group P6_3/mmc, ferromagnetic in the lowest state that our search found in PBE0, unlike the real metal) and fcc Pt (space group Fm-3m, ferromagnetic in the lowest state that our search found in PBE0, unlike the real metal)."]}}, {"method": "r²SCANh", "program": "our DFT code", "values": {"formation energy": -1.106}, "minus_measured": {"formation energy": -0.205}, "volume_above_measured_percent": 1.4, "vCPU_hours": 0.75, "longest_run": "Our DFT code, r²SCANh relaxation (4 atoms, 500 k-points, 4 steps): 59 s on 16 vCPUs (AMD EPYC)", "notes_on_the_results": {"notes": ["Its formation energy is from hcp Y (space group P6_3/mmc, ferromagnetic in the lowest state that our search found in r²SCANh, unlike the real metal; the moments lower it by about 75 meV per atom) and fcc Pt (space group Fm-3m, ferromagnetic in the lowest state that our search found in r²SCANh, unlike the real metal)."]}}, {"method": "HSE06, corrected for spin–orbit coupling", "program": "our DFT code", "structure_from": "HSE06", "spin_orbit_shift_from": {"formation energy": "r²SCAN+SOC in our DFT code"}, "notes": ["Its formation energy is from hcp Y (space group P6_3/mmc, ferromagnetic in the lowest state that our search found in HSE06, unlike the real metal; the moments lower it by about 50 meV per atom) and fcc Pt (space group Fm-3m, ferromagnetic in the lowest state that our search found in HSE06, unlike the real metal; the moments lower it by about 40 meV per atom)."], "values": {"formation energy": -1.06}, "minus_measured": {"formation energy": -0.159}, "vCPU_hours": 0.053, "longest_run": "Our DFT code, r²SCAN+SOC single point with density of states (4 atoms, 2,048 k-points): 12 s on 16 vCPUs (AMD EPYC)"}], "the RPA": [{"method": "RPA", "program": "VASP 6.6.1", "structure_from": "r²SCAN", "uncertainty_of_the_calculation": {"formation energy": 0.03, "cohesive energy": 0.21}, "notes": ["The RPA's orbitals, r²SCAN's and not PBEsol's, were chosen here partly because they matched measured energies and volumes slightly better, in tests that may have included this crystal."], "values": {"formation energy": -1.05, "cohesive energy": 6.31}, "minus_measured": {"formation energy": -0.15, "cohesive energy": -0.08}}]}, "without_a_value": [{"methods": ["AM05 in VASP"], "why": "Our set-up doesn't run it."}, {"methods": ["optB88-vdW in VASP"], "why": "Our set-up doesn't run it."}, {"methods": ["r²SCAN-L in VASP"], "why": "Our set-up doesn't run it."}, {"methods": ["OFR2 in VASP"], "why": "Our set-up doesn't run it."}, {"methods": ["AFQMC on cohesion, on r²SCAN in our DFT code"], "why": "Our set-up doesn't run it: As it's set up here, AFQMC walks closed shells at one k-point, so it takes only an insulator without moments, and this crystal isn't one."}, {"methods": ["diffusion Monte Carlo on cohesion, on r²SCAN in our DFT code"], "why": "Our set-up doesn't run it: As it's set up here, diffusion Monte Carlo takes only an insulator without moments, and this crystal isn't one."}]}